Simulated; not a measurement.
{"formula": "CeCo3B2", "space_group": "P6/mmm", "property": "cell", "units": {"volume": "Å³ per atom", "a": "Å", "c": "Å"}, "notes": ["The measured volume is a single paper's, mostly at room temperature, and other papers' can differ from it by 1 or 2%.", "A calculated cell leaves out zero-point and thermal expansion, unless its method names them.", "The starting structure is a measured one from the Crystallography Open Database, with 6 atoms in the primitive cell.", "Each ground state has the lowest of a few collinear magnetic orders, which needn't be the real crystal's.", "A method without structure_from relaxed the crystal itself. Its time sums all of its runs on this crystal, with any search of magnetic orders. A method with structure_from starts from that ground state, whose runs its time leaves out, and so does one with relaxed_again_from, which then relaxes the crystal by its own method. Runs on elements and free atoms, which many crystals share, are mostly left out too. Machines differ, so like runs' times can differ severalfold. K-points are counted before symmetry."], "measured": [{"quantity": "volume", "value": 11.23, "conditions": "at an unlisted temperature", "source": "Monatshefte für Chemie 104, 1623, 1973; COD 1510931"}, {"quantity": "a", "value": 5.061, "conditions": "at an unlisted temperature", "source": "Monatshefte für Chemie 104, 1623, 1973; COD 1510931"}, {"quantity": "c", "value": 3.038, "conditions": "at an unlisted temperature", "source": "Monatshefte für Chemie 104, 1623, 1973; COD 1510931"}], "calculated": {"the local density approximation": [{"method": "LDA", "program": "our DFT code", "values": {"volume": 10.4, "a": 4.937, "c": 2.956}, "minus_measured": {"volume": -0.83, "a": -0.124, "c": -0.082}, "volume_above_measured_percent": -7.4, "magnetic_order": "none", "vCPU_hours": 0.43, "longest_run": "Our DFT code, LDA single point (12 atoms, 288 k-points, spin-polarised, light settings): 66 s on 4 vCPUs (Intel Xeon)"}], "GGAs": [{"method": "AM05", "program": "VASP 6.6.1", "values": {"volume": 10.62, "a": 4.969, "c": 2.981}, "minus_measured": {"volume": -0.61, "a": -0.092, "c": -0.057}, "volume_above_measured_percent": -5.4, "magnetic_order": "none"}, {"method": "BLYP", "program": "our DFT code", "values": {"volume": 11.57, "a": 5.119, "c": 3.059}, "minus_measured": {"volume": 0.34, "a": 0.058, "c": 0.021}, "volume_above_measured_percent": 3.0, "magnetic_order": "none", "vCPU_hours": 0.57, "longest_run": "Our DFT code, BLYP single point (12 atoms, 294 k-points, spin-polarised, light settings): 2.6 min on 4 vCPUs (Intel Xeon)"}, {"method": "PBE", "program": "our DFT code", "values": {"volume": 11.05, "a": 5.037, "c": 3.017}, "minus_measured": {"volume": -0.18, "a": -0.024, "c": -0.021}, "volume_above_measured_percent": -1.6, "magnetic_order": "none", "vCPU_hours": 0.45, "longest_run": "Our DFT code, PBE single point (12 atoms, 288 k-points, spin-polarised, light settings): 67 s on 4 vCPUs (Intel Xeon)"}, {"method": "PBEsol", "program": "our DFT code", "values": {"volume": 10.67, "a": 4.973, "c": 2.988}, "minus_measured": {"volume": -0.56, "a": -0.088, "c": -0.05}, "volume_above_measured_percent": -5.0, "magnetic_order": "none", "vCPU_hours": 0.6, "longest_run": "Our DFT code, PBEsol single point (12 atoms, 294 k-points, spin-polarised, light settings): 2.0 min on 4 vCPUs (Intel Xeon)"}, {"method": "revPBE", "program": "our DFT code", "values": {"volume": 11.22, "a": 5.061, "c": 3.035}, "minus_measured": {"volume": -0.01, "a": 0.0, "c": -0.003}, "volume_above_measured_percent": -0.1, "magnetic_order": "none", "vCPU_hours": 0.56, "longest_run": "Our DFT code, revPBE single point (12 atoms, 288 k-points, spin-polarised, light settings): 1.8 min on 4 vCPUs (Intel Xeon)"}, {"method": "RPBE", "program": "our DFT code", "values": {"volume": 11.28, "a": 5.07, "c": 3.041}, "minus_measured": {"volume": 0.05, "a": 0.009, "c": 0.003}, "volume_above_measured_percent": 0.4, "magnetic_order": "none", "vCPU_hours": 0.58, "longest_run": "Our DFT code, RPBE single point (12 atoms, 294 k-points, spin-polarised, light settings): 2.0 min on 4 vCPUs (Intel Xeon)"}], "GGAs with dispersion forces": [{"method": "BEEF-vdW", "program": "VASP 6.6.1", "values": {"volume": 11.19, "a": 5.064, "c": 3.024}, "minus_measured": {"volume": -0.04, "a": 0.003, "c": -0.014}, "volume_above_measured_percent": -0.3, "magnetic_order": "none"}, {"method": "optB86b-vdW", "program": "VASP 6.6.1", "values": {"volume": 10.91, "a": 5.013, "c": 3.007}, "minus_measured": {"volume": -0.32, "a": -0.048, "c": -0.031}, "volume_above_measured_percent": -2.9, "magnetic_order": "none"}, {"method": "optB88-vdW", "program": "VASP 6.6.1", "values": {"volume": 11.09, "a": 5.045, "c": 3.019}, "minus_measured": {"volume": -0.14, "a": -0.016, "c": -0.019}, "volume_above_measured_percent": -1.2, "magnetic_order": "none"}, {"method": "PBE+D3", "program": "our DFT code", "values": {"volume": 10.74, "a": 4.991, "c": 2.988}, "minus_measured": {"volume": -0.49, "a": -0.07, "c": -0.05}, "volume_above_measured_percent": -4.4, "magnetic_order": "none", "vCPU_hours": 0.6, "longest_run": "Our DFT code, PBE+D3 single point (12 atoms, 294 k-points, spin-polarised, light settings): 1.9 min on 4 vCPUs (Intel Xeon)"}, {"method": "rev-vdW-DF2", "program": "VASP 6.6.1", "values": {"volume": 10.91, "a": 5.013, "c": 3.007}, "minus_measured": {"volume": -0.32, "a": -0.048, "c": -0.031}, "volume_above_measured_percent": -2.9, "magnetic_order": "none"}, {"method": "revPBE+D3", "program": "our DFT code", "values": {"volume": 10.63, "a": 4.976, "c": 2.975}, "minus_measured": {"volume": -0.6, "a": -0.085, "c": -0.063}, "volume_above_measured_percent": -5.3, "magnetic_order": "none", "vCPU_hours": 0.54, "longest_run": "Our DFT code, revPBE+D3 single point (12 atoms, 288 k-points, spin-polarised, light settings): 2.7 min on 4 vCPUs (Intel Xeon)"}, {"method": "rVV10", "program": "VASP 6.6.1", "values": {"volume": 11.28, "a": 5.071, "c": 3.038}, "minus_measured": {"volume": 0.05, "a": 0.01, "c": 0.0}, "volume_above_measured_percent": 0.4, "magnetic_order": "none"}, {"method": "vdW-DF-cx", "program": "VASP 6.6.1", "values": {"volume": 10.81, "a": 4.992, "c": 3.005}, "minus_measured": {"volume": -0.42, "a": -0.069, "c": -0.033}, "volume_above_measured_percent": -3.8, "magnetic_order": "none"}, {"method": "vdW-DF2", "program": "VASP 6.6.1", "values": {"volume": 11.85, "a": 5.162, "c": 3.082}, "minus_measured": {"volume": 0.62, "a": 0.101, "c": 0.044}, "volume_above_measured_percent": 5.5, "magnetic_order": "ferromagnetic"}, {"method": "vdW-DF3-opt2", "program": "VASP 6.6.1", "values": {"volume": 10.86, "a": 5.007, "c": 3}, "minus_measured": {"volume": -0.37, "a": -0.054, "c": -0.038}, "volume_above_measured_percent": -3.3, "magnetic_order": "none"}], "meta-GGAs": [{"method": "LAK", "program": "VASP 6.6.1", "values": {"volume": 11.67, "a": 5.232, "c": 2.953}, "minus_measured": {"volume": 0.44, "a": 0.171, "c": -0.085}, "volume_above_measured_percent": 3.9, "magnetic_order": "ferrimagnetic"}, {"method": "MS2", "program": "VASP 6.6.1", "notes": ["In our tests on magnetic metals, MS2's runs in VASP on one structure settled in states up to 0.17 eV per atom apart."], "values": {"volume": 10.88, "a": 5.093, "c": 2.905}, "minus_measured": {"volume": -0.35, "a": 0.032, "c": -0.133}, "volume_above_measured_percent": -3.1, "magnetic_order": "ferrimagnetic"}, {"method": "revTPSS", "program": "VASP 6.6.1", "values": {"volume": 10.69, "a": 4.98, "c": 2.987}, "minus_measured": {"volume": -0.54, "a": -0.081, "c": -0.051}, "volume_above_measured_percent": -4.8, "magnetic_order": "none"}, {"method": "r²SCAN", "program": "our DFT code", "values": {"volume": 10.98, "a": 5.124, "c": 2.897}, "minus_measured": {"volume": -0.25, "a": 0.063, "c": -0.141}, "volume_above_measured_percent": -2.3, "magnetic_order": "ferrimagnetic", "vCPU_hours": 3.7, "longest_run": "Our DFT code, r²SCAN single point (12 atoms, 288 k-points, spin-polarised, light settings): 2.5 min on 4 vCPUs (Intel Xeon)"}, {"method": "r²SCAN+D3", "program": "our DFT code", "values": {"volume": 10.83, "a": 5.101, "c": 2.882}, "minus_measured": {"volume": -0.4, "a": 0.04, "c": -0.156}, "volume_above_measured_percent": -3.6, "magnetic_order": "ferrimagnetic", "vCPU_hours": 2.8, "longest_run": "Our DFT code, r²SCAN+D3 single point (12 atoms, 288 k-points, spin-polarised, light settings): 1.7 min on 4 vCPUs (AMD EPYC)"}, {"method": "r²SCAN+D4", "program": "our DFT code", "values": {"volume": 10.87, "a": 5.107, "c": 2.888}, "minus_measured": {"volume": -0.36, "a": 0.046, "c": -0.15}, "volume_above_measured_percent": -3.2, "magnetic_order": "ferrimagnetic", "vCPU_hours": 4.0, "longest_run": "Our DFT code, r²SCAN+D4 single point (12 atoms, 850 k-points, spin-polarised): 3.3 min on 16 vCPUs (Intel Xeon)"}, {"method": "r²SCAN+rVV10", "program": "our DFT code", "values": {"volume": 10.88, "a": 5.109, "c": 2.889}, "minus_measured": {"volume": -0.35, "a": 0.048, "c": -0.149}, "volume_above_measured_percent": -3.1, "magnetic_order": "ferrimagnetic", "vCPU_hours": 6.3, "longest_run": "Our DFT code, r²SCAN+rVV10 relaxation (12 atoms, 270 k-points, spin-polarised, 8 steps): 5.6 min on 16 vCPUs (Intel Xeon)"}], "hybrid functionals": [{"method": "B3LYP", "program": "our DFT code", "values": {"volume": 11.68, "a": 5.25, "c": 2.937}, "minus_measured": {"volume": 0.45, "a": 0.189, "c": -0.101}, "volume_above_measured_percent": 4.0, "magnetic_order": "ferrimagnetic", "vCPU_hours": 19, "longest_run": "Our DFT code, B3LYP relaxation (6 atoms, 225 k-points, spin-polarised, 7 steps): 29 min on 16 vCPUs (Intel Xeon)"}, {"method": "HSE06", "program": "our DFT code", "values": {"volume": 11.66, "a": 5.234, "c": 2.948}, "minus_measured": {"volume": 0.43, "a": 0.173, "c": -0.09}, "volume_above_measured_percent": 3.8, "magnetic_order": "ferrimagnetic", "vCPU_hours": 17, "longest_run": "Our DFT code, HSE06 relaxation (6 atoms, 225 k-points, spin-polarised, 8 steps): 42 min on 16 vCPUs (AMD EPYC)"}, {"method": "HSE06+D3", "program": "our DFT code", "values": {"volume": 10.85, "a": 5.127, "c": 2.861}, "minus_measured": {"volume": -0.38, "a": 0.066, "c": -0.177}, "volume_above_measured_percent": -3.4, "magnetic_order": "ferrimagnetic", "vCPU_hours": 17, "longest_run": "Our DFT code, HSE06+D3 relaxation (6 atoms, 225 k-points, spin-polarised, 5 steps): 16 min on 16 vCPUs (Intel Xeon)"}, {"method": "HSEsol", "program": "our DFT code", "values": {"volume": 10.94, "a": 5.14, "c": 2.87}, "minus_measured": {"volume": -0.29, "a": 0.079, "c": -0.168}, "volume_above_measured_percent": -2.6, "magnetic_order": "ferrimagnetic", "vCPU_hours": 11, "longest_run": "Our DFT code, HSEsol relaxation (6 atoms, 225 k-points, spin-polarised, 5 steps): 6.0 min on 16 vCPUs (AMD EPYC)"}, {"method": "PBE0", "program": "our DFT code", "values": {"volume": 11.59, "a": 5.232, "c": 2.934}, "minus_measured": {"volume": 0.36, "a": 0.171, "c": -0.104}, "volume_above_measured_percent": 3.2, "magnetic_order": "ferrimagnetic", "vCPU_hours": 23, "longest_run": "Our DFT code, PBE0 relaxation (6 atoms, 225 k-points, spin-polarised, 7 steps): 42 min on 16 vCPUs (Intel Xeon)"}, {"method": "r²SCAN0", "program": "our DFT code", "values": {"volume": 12.01, "a": 5.313, "c": 2.948}, "minus_measured": {"volume": 0.78, "a": 0.252, "c": -0.09}, "volume_above_measured_percent": 7.0, "magnetic_order": "ferrimagnetic", "vCPU_hours": 23, "longest_run": "Our DFT code, r²SCAN0 relaxation (6 atoms, 225 k-points, spin-polarised, 7 steps): 46 min on 16 vCPUs (Intel Xeon)"}, {"method": "r²SCANh", "program": "our DFT code", "values": {"volume": 11.1, "a": 5.153, "c": 2.896}, "minus_measured": {"volume": -0.13, "a": 0.092, "c": -0.142}, "volume_above_measured_percent": -1.2, "magnetic_order": "ferrimagnetic", "vCPU_hours": 9.0, "longest_run": "Our DFT code, r²SCANh relaxation (6 atoms, 225 k-points, spin-polarised, 5 steps): 6.0 min on 16 vCPUs (AMD EPYC)"}]}, "without_a_value": [{"methods": ["r²SCAN in VASP"], "why": "It gave no result. The electrons settled in another state when the bands were calculated."}, {"methods": ["PBE+U in our DFT code"], "why": "Our set-up doesn't run it: PBE+U's Hubbard U and elements' energies were fitted to oxides, and don't hold in an alloy."}, {"methods": ["SCAN in VASP"], "why": "Our set-up doesn't run it."}, {"methods": ["OFR2 in VASP"], "why": "Our set-up doesn't run it."}]}